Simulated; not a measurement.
{"formula": "NaBF4", "space_group": "Cmcm", "property": "formation and cohesive energy", "units": {"formation energy": "eV per atom", "cohesive energy": "eV per atom"}, "notes": ["A measured enthalpy of formation is usually for about 298 K, and from the elements in their standard states. It includes zero-point motion and the heat that the compound and its elements take up from 0 K, which a calculated formation energy leaves out.", "The measured volume is a single paper's, mostly at room temperature, and other papers' can differ from it by 1 or 2%.", "The starting structure is a measured one from the Crystallography Open Database, with 12 atoms in the primitive cell.", "A method without structure_from relaxed the crystal itself. Its time sums all of its runs on this crystal, with any search of magnetic orders. A method with structure_from starts from that ground state, whose runs its time leaves out, and so does one with relaxed_again_from, which then relaxes the crystal by its own method. Runs on elements and free atoms, which many crystals share, are mostly left out too. Machines differ, so like runs' times can differ severalfold. K-points are counted before symmetry."], "measured": [{"quantity": "enthalpy of formation", "value": -3.184, "conditions": "at 298 K, by reaction calorimetry, taken here to be of the form with space group Cmcm", "source": "Gross et al., Transactions of the Faraday Society, 1968"}, {"quantity": "cohesive energy", "value": 4.89, "conditions": "as an enthalpy, which we made from the first enthalpy of formation above and the elements' measured enthalpies of atomisation at 298 K", "source": "for the elements, Cox et al., CODATA Key Values for Thermodynamics, 1989", "remark": "Vibrations, and the free atoms' spin–orbit coupling, usually put such a value below the cohesive energy that is calculated without them, most of all with light or with heavy elements."}], "calculated": {"learned potentials": [{"method": "MACE-MPA-0 (a learned potential that was trained on PBE), at its own relaxed structure and not DFT's", "program": "UPET 0.3.1; MACE 0.3.16; ASE 3.30", "values": {"formation energy": -2.931}, "minus_measured": {"formation energy": 0.253}, "vCPU_hours": 0.41, "longest_run": "The learned potentials MACE-MPA-0, PET-MAD, PET-OMat and PET-OMATPES, relaxation in each (32 atoms): 73 s on 4 vCPUs (Intel Xeon)", "time_is_shared_with": ["PET-MAD", "PET-OMATPES", "PET-OMat"]}, {"method": "PET-MAD (a learned potential that was trained on r²SCAN), at its own relaxed structure and not DFT's", "program": "UPET 0.3.1; MACE 0.3.16; ASE 3.30", "values": {"formation energy": -3.191}, "minus_measured": {"formation energy": -0.007}, "vCPU_hours": 0.41, "longest_run": "The learned potentials MACE-MPA-0, PET-MAD, PET-OMat and PET-OMATPES, relaxation in each (32 atoms): 73 s on 4 vCPUs (Intel Xeon)", "time_is_shared_with": ["PET-OMATPES", "PET-OMat", "MACE-MPA-0"]}, {"method": "PET-OMat (a learned potential that was trained on PBE), at its own relaxed structure and not DFT's", "program": "UPET 0.3.1; MACE 0.3.16; ASE 3.30", "values": {"formation energy": -2.933}, "minus_measured": {"formation energy": 0.251}, "vCPU_hours": 0.41, "longest_run": "The learned potentials MACE-MPA-0, PET-MAD, PET-OMat and PET-OMATPES, relaxation in each (32 atoms): 73 s on 4 vCPUs (Intel Xeon)", "time_is_shared_with": ["PET-MAD", "PET-OMATPES", "MACE-MPA-0"]}, {"method": "PET-OMATPES (a learned potential that was trained on r²SCAN), at its own relaxed structure and not DFT's", "program": "UPET 0.3.1; MACE 0.3.16; ASE 3.30", "values": {"formation energy": -3.166}, "minus_measured": {"formation energy": 0.018}, "vCPU_hours": 0.41, "longest_run": "The learned potentials MACE-MPA-0, PET-MAD, PET-OMat and PET-OMATPES, relaxation in each (32 atoms): 73 s on 4 vCPUs (Intel Xeon)", "time_is_shared_with": ["PET-MAD", "PET-OMat", "MACE-MPA-0"]}], "the local density approximation": [{"method": "LDA", "program": "our DFT code", "notes": ["Its PAW files were made for PBE, and in tests two programs' LDA formation energies typically differed by 0.01 eV per atom, and by 0.02 in oxides."], "values": {"formation energy": -3.16}, "minus_measured": {"formation energy": 0.024}, "volume_above_measured_percent": -10.5, "vCPU_hours": 0.036, "longest_run": "Our DFT code, LDA single point with band energies (12 atoms, 72 k-points, bands at 101 k-points): 8 s on 4 vCPUs (Intel Xeon)"}], "GGAs": [{"method": "BLYP", "program": "our DFT code", "values": {"formation energy": -3.034}, "minus_measured": {"formation energy": 0.15}, "volume_above_measured_percent": 7.7, "vCPU_hours": 0.034, "longest_run": "Our DFT code, BLYP single point (12 atoms, 256 k-points): 9 s on 4 vCPUs (AMD EPYC)"}, {"method": "PBE", "program": "VASP 6.6.1", "values": {"formation energy": -2.948}, "minus_measured": {"formation energy": 0.236}, "volume_above_measured_percent": 5.8}, {"method": "PBE", "program": "our DFT code", "values": {"formation energy": -2.95}, "minus_measured": {"formation energy": 0.234}, "volume_above_measured_percent": 5.8, "vCPU_hours": 0.033, "longest_run": "Our DFT code, PBE single point (12 atoms, 256 k-points): 8 s on 4 vCPUs (AMD EPYC)"}, {"method": "PBEsol", "program": "our DFT code", "values": {"formation energy": -2.974}, "minus_measured": {"formation energy": 0.21}, "volume_above_measured_percent": 0.4, "vCPU_hours": 0.043, "longest_run": "Our DFT code, PBEsol single point (12 atoms, 256 k-points): 14 s on 4 vCPUs (Intel Xeon)"}, {"method": "PBEsol", "program": "VASP 6.6.1", "values": {"formation energy": -2.97}, "minus_measured": {"formation energy": 0.214}, "volume_above_measured_percent": 0.6}, {"method": "revPBE", "program": "our DFT code", "values": {"formation energy": -2.872}, "minus_measured": {"formation energy": 0.312}, "volume_above_measured_percent": 16.4, "vCPU_hours": 0.048, "longest_run": "Our DFT code, revPBE relaxation (12 atoms, 72 k-points, 9 steps): 13 s on 4 vCPUs (Intel Xeon)"}, {"method": "RPBE", "program": "our DFT code", "values": {"formation energy": -2.881}, "minus_measured": {"formation energy": 0.303}, "volume_above_measured_percent": 16.3, "vCPU_hours": 0.049, "longest_run": "Our DFT code, RPBE relaxation (12 atoms, 72 k-points, 8 steps): 9 s on 4 vCPUs (Intel Xeon)"}], "GGAs with dispersion forces": [{"method": "BEEF-vdW", "program": "VASP 6.6.1", "values": {"formation energy": -3.037}, "minus_measured": {"formation energy": 0.147}, "volume_above_measured_percent": 5.1}, {"method": "optB86b-vdW", "program": "VASP 6.6.1", "values": {"formation energy": -3.05}, "minus_measured": {"formation energy": 0.134}, "volume_above_measured_percent": -1.5}, {"method": "optB88-vdW", "program": "VASP 6.6.1", "values": {"formation energy": -3.104}, "minus_measured": {"formation energy": 0.08}, "volume_above_measured_percent": -2.6}, {"method": "PBE+D3", "program": "our DFT code", "values": {"formation energy": -2.967}, "minus_measured": {"formation energy": 0.217}, "volume_above_measured_percent": 0.9, "vCPU_hours": 0.051, "longest_run": "Our DFT code, PBE+D3 relaxation (12 atoms, 72 k-points, 8 steps): 18 s on 4 vCPUs (Intel Xeon)"}, {"method": "rev-vdW-DF2", "program": "VASP 6.6.1", "values": {"formation energy": -3.032}, "minus_measured": {"formation energy": 0.152}, "volume_above_measured_percent": -0.9}, {"method": "revPBE+D3", "program": "our DFT code", "values": {"formation energy": -2.896}, "minus_measured": {"formation energy": 0.288}, "volume_above_measured_percent": 5.0, "vCPU_hours": 0.036, "longest_run": "Our DFT code, revPBE+D3 single point (12 atoms, 256 k-points): 8 s on 4 vCPUs (AMD EPYC)"}, {"method": "rVV10", "program": "VASP 6.6.1", "values": {"formation energy": -3.028}, "minus_measured": {"formation energy": 0.156}, "volume_above_measured_percent": -2.7}, {"method": "vdW-DF-cx", "program": "VASP 6.6.1", "values": {"formation energy": -3.012}, "minus_measured": {"formation energy": 0.172}, "volume_above_measured_percent": 3.3}, {"method": "vdW-DF2", "program": "VASP 6.6.1", "values": {"formation energy": -3.119}, "minus_measured": {"formation energy": 0.065}, "volume_above_measured_percent": 0.4}, {"method": "vdW-DF3-opt2", "program": "VASP 6.6.1", "values": {"formation energy": -3.053}, "minus_measured": {"formation energy": 0.131}, "volume_above_measured_percent": -2.8}, {"method": "BEEF-vdW, with its ensemble's spread", "program": "VASP 6.6.1", "relaxed_again_from": "r²SCAN", "uncertainty_of_the_calculation": {"formation energy": 0.19}, "values": {"formation energy": -3.037}, "minus_measured": {"formation energy": 0.147}}], "meta-GGAs": [{"method": "LAK", "program": "VASP 6.6.1", "values": {"formation energy": -3.201}, "minus_measured": {"formation energy": -0.017}, "volume_above_measured_percent": -8.6}, {"method": "MS2", "program": "VASP 6.6.1", "values": {"formation energy": -2.907}, "minus_measured": {"formation energy": 0.277}, "volume_above_measured_percent": -2.0}, {"method": "revTPSS", "program": "VASP 6.6.1", "notes": ["In our tests this functional took one or more elements, which it isn't run on, to energies that seem too low by over 0.1 eV per atom. A compound could do the same."], "values": {"formation energy": -2.914}, "minus_measured": {"formation energy": 0.27}, "volume_above_measured_percent": 5.6}, {"method": "r²SCAN", "program": "our DFT code", "values": {"formation energy": -3.178, "cohesive energy": 4.98}, "minus_measured": {"formation energy": 0.006, "cohesive energy": 0.09}, "volume_above_measured_percent": -4.1, "vCPU_hours": 0.052, "longest_run": "Our DFT code, r²SCAN single point (12 atoms, 256 k-points): 12 s on 4 vCPUs (AMD EPYC)"}, {"method": "r²SCAN", "program": "VASP 6.6.1", "values": {"formation energy": -3.177, "cohesive energy": 4.94}, "minus_measured": {"formation energy": 0.007, "cohesive energy": 0.05}, "volume_above_measured_percent": -4.8}, {"method": "r²SCAN", "program": "ABINIT 10.8.3", "notes": ["With this program's PAW files, the formation energies of some oxides, nitrides and fluorides lay 0.04 to 0.07 eV per atom from another program's in tests."], "values": {"formation energy": -3.161}, "minus_measured": {"formation energy": 0.023}, "volume_above_measured_percent": -3.6}, {"method": "r²SCAN+D3", "program": "our DFT code", "values": {"formation energy": -3.191}, "minus_measured": {"formation energy": -0.007}, "volume_above_measured_percent": -6.0, "vCPU_hours": 0.048, "longest_run": "Our DFT code, r²SCAN+D3 relaxation (12 atoms, 72 k-points, 8 steps): 10 s on 4 vCPUs (Intel Xeon)"}, {"method": "r²SCAN+D4", "program": "our DFT code", "values": {"formation energy": -3.191}, "minus_measured": {"formation energy": -0.007}, "volume_above_measured_percent": -5.3, "vCPU_hours": 0.037, "longest_run": "Our DFT code, r²SCAN+D4 single point (12 atoms, 256 k-points): 9 s on 4 vCPUs (AMD EPYC)"}, {"method": "r²SCAN+rVV10", "program": "our DFT code", "values": {"formation energy": -3.205, "cohesive energy": 5.04}, "minus_measured": {"formation energy": -0.021, "cohesive energy": 0.15}, "volume_above_measured_percent": -7.0, "vCPU_hours": 0.062, "longest_run": "Our DFT code, r²SCAN+rVV10 single point (12 atoms, 256 k-points): 9 s on 4 vCPUs (AMD EPYC)"}, {"method": "r²SCAN-L", "program": "VASP 6.6.1", "notes": ["In our tests this functional took one or more elements, which it isn't run on, to energies that seem too low by over 0.1 eV per atom. A compound could do the same."], "values": {"formation energy": -3.001}, "minus_measured": {"formation energy": 0.183}, "volume_above_measured_percent": -4.0}, {"method": "SCAN", "program": "VASP 6.6.1", "values": {"formation energy": -3.188}, "minus_measured": {"formation energy": -0.004}, "volume_above_measured_percent": -6.4}], "hybrid functionals": [{"method": "B3LYP", "program": "our DFT code", "values": {"formation energy": -3.188}, "minus_measured": {"formation energy": -0.004}, "volume_above_measured_percent": 2.3, "vCPU_hours": 0.25, "longest_run": "Our DFT code, B3LYP relaxation (12 atoms, 32 k-points, 9 steps): 28 s on 16 vCPUs (AMD EPYC)"}, {"method": "HSE06", "program": "our DFT code", "values": {"formation energy": -3.102}, "minus_measured": {"formation energy": 0.082}, "volume_above_measured_percent": 1.6, "vCPU_hours": 0.21, "longest_run": "Our DFT code, HSE06 relaxation (12 atoms, 32 k-points, 7 steps): 26 s on 16 vCPUs (AMD EPYC)"}, {"method": "HSE06", "program": "VASP 6.6.1", "values": {"formation energy": -3.095}, "minus_measured": {"formation energy": 0.089}, "volume_above_measured_percent": 1.8}, {"method": "HSE06+D3", "program": "our DFT code", "values": {"formation energy": -3.117}, "minus_measured": {"formation energy": 0.067}, "volume_above_measured_percent": -3.1, "vCPU_hours": 0.27, "longest_run": "Our DFT code, HSE06+D3 relaxation (12 atoms, 32 k-points, 7 steps): 36 s on 16 vCPUs (Intel Xeon)"}, {"method": "HSEsol", "program": "our DFT code", "values": {"formation energy": -3.129}, "minus_measured": {"formation energy": 0.055}, "volume_above_measured_percent": -2.4, "vCPU_hours": 0.3, "longest_run": "Our DFT code, HSEsol relaxation (12 atoms, 32 k-points, 5 steps): 41 s on 16 vCPUs (AMD EPYC)"}, {"method": "PBE0", "program": "our DFT code", "values": {"formation energy": -3.104}, "minus_measured": {"formation energy": 0.08}, "volume_above_measured_percent": 1.7, "vCPU_hours": 0.29, "longest_run": "Our DFT code, PBE0 relaxation (12 atoms, 32 k-points, 7 steps): 44 s on 16 vCPUs (AMD EPYC)"}, {"method": "r²SCAN0", "program": "our DFT code", "values": {"formation energy": -3.274}, "minus_measured": {"formation energy": -0.09}, "volume_above_measured_percent": -5.3, "vCPU_hours": 0.25, "longest_run": "Our DFT code, r²SCAN0 relaxation (12 atoms, 32 k-points, 6 steps): 29 s on 16 vCPUs (AMD EPYC)"}, {"method": "r²SCANh", "program": "our DFT code", "values": {"formation energy": -3.218}, "minus_measured": {"formation energy": -0.034}, "volume_above_measured_percent": -4.5, "vCPU_hours": 0.22, "longest_run": "Our DFT code, r²SCANh relaxation (12 atoms, 32 k-points, 5 steps): 17 s on 16 vCPUs (AMD EPYC)"}], "the RPA": [{"method": "RPA", "program": "VASP 6.6.1", "structure_from": "r²SCAN", "uncertainty_of_the_calculation": {"formation energy": 0.03, "cohesive energy": 0.05}, "notes": ["The RPA's orbitals, r²SCAN's and not PBEsol's, were chosen here partly because they matched measured energies and volumes slightly better, in tests that may have included this crystal.", "In our tests on seven salts of Na, the RPA's formation energies on r²SCAN's orbitals were lower in VASP than in a second program, by 0.02 to 0.04 eV per atom."], "values": {"formation energy": -3.14, "cohesive energy": 4.72}, "minus_measured": {"formation energy": 0.04, "cohesive energy": -0.17}}], "quantum Monte Carlo and coupled clusters": [{"method": "AFQMC", "program": "Our DFT code; VASP 6.6.1", "structure_from": "r²SCAN", "uncertainty_of_the_calculation": {"cohesive energy": 0.09}, "notes": ["Our DFT code calculated the energy by auxiliary-field quantum Monte Carlo (AFQMC) for the structure that r²SCAN relaxed, in a supercell of 12 atoms at one k-point, with a basis made from PBEsol's orbitals. VASP carried it to the infinite crystal by the random-phase approximation (RPA) on Hartree–Fock orbitals."], "values": {"cohesive energy": 4.93}, "minus_measured": {"cohesive energy": 0.04}}, {"method": "diffusion Monte Carlo", "program": "QMCPACK 4.4.0; Quantum ESPRESSO 7.5", "structure_from": "r²SCAN", "uncertainty_of_the_calculation": {"cohesive energy": 0.08}, "values": {"cohesive energy": 5.01}, "minus_measured": {"cohesive energy": 0.12}}]}, "without_a_value": [{"methods": ["AM05 in VASP"], "why": "It ran, and gave no value of this that we count. Its report says: Elemental F couldn't be calculated in AM05, so there is no formation energy."}, {"methods": ["OFR2 in VASP"], "why": "Our set-up doesn't run it."}]}